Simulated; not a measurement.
{"formula": "ZrFe2", "space_group": "Fd-3m", "property": "sound and Debye temperature", "units": {"longitudinal speed of sound": "km/s", "transverse speed of sound": "km/s", "Debye temperature": "K"}, "notes": ["The starting structure is a measured one from the Crystallography Open Database, with 6 atoms in the primitive cell.", "Each ground state has the lowest of a few collinear magnetic orders, which needn't be the real crystal's.", "A method without structure_from relaxed the crystal itself. Its time sums all of its runs on this crystal, with any search of magnetic orders. A method with structure_from starts from that ground state, whose runs its time leaves out, and so does one with relaxed_again_from, which then relaxes the crystal by its own method. Runs on elements and free atoms, which many crystals share, are mostly left out too. Machines differ, so like runs' times can differ severalfold. K-points are counted before symmetry."], "measured": [{"quantity": "longitudinal speed of sound", "value": 5.67, "conditions": "on a polycrystal", "source": "Jacob et al., Inorganics, 2023"}, {"quantity": "transverse speed of sound", "value": 3.14, "conditions": "on a polycrystal", "source": "Jacob et al., Inorganics, 2023"}, {"quantity": "Debye temperature", "value": 432, "source": "quoted by Sun et al., arXiv:2607.02918, 2026"}], "calculated": {"hybrid functionals": [{"method": "HSE06+D3, from the polycrystal's moduli", "program": "dft", "structure_from": "HSE06+D3", "calculation": "small strains in HSE06", "magnetic_order_of_its_ground_state": "ferrimagnetic", "notes": ["Those differ slightly, which adds to the error of any difference between the runs, and can by itself fail a check."], "caution": "Some of these results are doubtful; see the notes after them.", "values": {"Debye temperature": 439}, "minus_measured": {"Debye temperature": 7}, "vCPU_hours": 4.1, "longest_run": "HSE06+D3 single point for the elastic constants (6 atoms, 6×6×6 k-mesh, spin-polarised): 4.4 min on 16 vCPUs (AMD EPYC)", "notes_on_the_results": {"notes": ["The DFT code strained the relaxed crystal in HSE06+D3. Its largest moment is 2.95 μB. Its stresses are corrected for a coarse k-mesh by runs of r²SCAN+rVV10.", "r²SCAN has next to no gap there, so that correction is rough.", "With 216 k-points on the coarse mesh in place of 125, the bulk and shear moduli are 138 and 84.9 GPa, and single strains' stiffnesses move by up to 8%."]}}, {"method": "HSE06, from the polycrystal's moduli", "program": "dft", "structure_from": "HSE06", "calculation": "small strains in HSE06", "magnetic_order_of_its_ground_state": "ferrimagnetic", "notes": ["Those differ slightly, which adds to the error of any difference between the runs, and can by itself fail a check."], "caution": "Some of these results are doubtful; see the notes after them.", "values": {"Debye temperature": 412}, "minus_measured": {"Debye temperature": -20}, "vCPU_hours": 3.5, "longest_run": "r²SCAN relaxation in a fixed cell for the elastic constants (6 atoms, 13×13×13 k-mesh, spin-polarised, 3 steps): 2.8 min on 16 vCPUs (AMD EPYC)", "notes_on_the_results": {"notes": ["The DFT code strained the relaxed crystal in HSE06. Its largest moment is 3.03 μB. Its stresses are corrected for a coarse k-mesh by runs of r²SCAN.", "r²SCAN has next to no gap there, so that correction is rough.", "With 216 k-points on the coarse mesh in place of 125, the bulk and shear moduli are 125 and 73.6 GPa, and single strains' stiffnesses move by up to 8%."]}}, {"method": "HSEsol, from the polycrystal's moduli", "program": "dft", "structure_from": "HSEsol", "calculation": "small strains in a hybrid", "magnetic_order_of_its_ground_state": "ferrimagnetic", "notes": ["Those differ slightly, which adds to the error of any difference between the runs, and can by itself fail a check."], "caution": "Some of these results are doubtful; see the notes after them.", "values": {"Debye temperature": 432}, "minus_measured": {"Debye temperature": 0}, "vCPU_hours": 3.5, "longest_run": "HSEsol relaxation in a fixed cell for the elastic constants (6 atoms, 5×5×5 k-mesh, spin-polarised, 3 steps): 3.3 min on 16 vCPUs (Intel Xeon)", "notes_on_the_results": {"notes": ["The DFT code strained the relaxed crystal in HSEsol. Its largest moment is 2.94 μB. Its stresses are corrected for a coarse k-mesh by runs of r²SCAN.", "r²SCAN has next to no gap there, so that correction is rough.", "With 216 k-points on the coarse mesh in place of 125, the bulk and shear moduli are 136 and 81.4 GPa, and single strains' stiffnesses move by up to 8%."]}}]}, "without_a_value": [{"methods": ["small strains in a hybrid, on PBE0"], "why": "It ran, and gave no value of this that we count. Its report says: There are no reliable elastic constants in PBE0. A strained cell lies 2.0 meV per atom lower than it would if its stress were linear in the strain, so the stresses give no reliable elastic constants. That can happen where a strain lets an open shell's orbitals or spins settle into another state, or where the crystal is near an instability."}, {"methods": ["small strains in a hybrid, on B3LYP"], "why": "It ran, and gave no value of this that we count. Its report says: There are no reliable elastic constants in B3LYP. A strained cell lies 1.1 meV per atom lower than it would if its stress were linear in the strain, so the stresses give no reliable elastic constants. That can happen where a strain lets an open shell's orbitals or spins settle into another state, or where the crystal is near an instability."}, {"methods": ["small strains in a hybrid, on r²SCANh"], "why": "It ran, and gave no value of this that we count. Its report says: There are no reliable elastic constants in r²SCANh. A strained cell lies 0.9 meV per atom lower than it would if its stress were linear in the strain, so the stresses give no reliable elastic constants. That can happen where a strain lets an open shell's orbitals or spins settle into another state, or where the crystal is near an instability."}, {"methods": ["small strains in a hybrid, on r²SCAN0"], "why": "It ran, and gave no value of this that we count. Its report says: There are no reliable elastic constants in r²SCAN0. A strained cell lies 14.5 meV per atom higher than it would if its stress were linear in the strain, so the stresses give no reliable elastic constants. That can happen where a strain lets an open shell's orbitals or spins settle into another state, or where the crystal is near an instability."}]}